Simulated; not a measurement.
{"formula": "NdFeO3", "space_group": "Pnma", "property": "formation and cohesive energy", "units": {"formation energy": "eV per atom", "cohesive energy": "eV per atom"}, "notes": ["A measured enthalpy of formation is usually for about 298 K, and from the elements in their standard states. It includes zero-point motion and the heat that the compound and its elements take up from 0 K, which a calculated formation energy leaves out.", "The measured volume is a single paper's, mostly at room temperature, and other papers' can differ from it by 1 or 2%.", "The starting structure is a measured one from the Crystallography Open Database, with 20 atoms in the primitive cell.", "Our PAW files hold the 4f electrons of Nd in the core, as those of a trivalent ion, so its 4f moments and levels are left out unless a method treats that shell by name.", "The ground states with a U are in r²SCAN+U (U = 2.5 eV on Fe) and PBE+U (U = 3.5 eV on Fe).", "Each ground state has the lowest of a few collinear magnetic orders, which needn't be the real crystal's.", "A method without structure_from relaxed the crystal itself. Its time sums all of its runs on this crystal, with any search of magnetic orders. A method with structure_from starts from that ground state, whose runs its time leaves out, and so does one with relaxed_again_from, which then relaxes the crystal by its own method. Runs on elements and free atoms, which many crystals share, are mostly left out too. Machines differ, so like runs' times can differ severalfold. K-points are counted before symmetry."], "measured": [{"quantity": "enthalpy of formation", "value": -2.824, "conditions": "at 298 K, from a galvanic cell and calorimetry, taken here to be of the form with space group Pnma", "source": "Parida et al., Journal of Solid State Chemistry, 2002"}, {"quantity": "cohesive energy", "value": 5.91, "conditions": "as an enthalpy, which we made from the first enthalpy of formation above and the elements' measured enthalpies of atomisation at 298 K", "source": "for the elements, Li, A Compendium of Geochemistry, 2000, Table I-2, mostly from the NBS tables of 1982; McBride et al., NASA Glenn Coefficients for Calculating Thermodynamic Properties of Individual Species, 2002; Cox et al., CODATA Key Values for Thermodynamics, 1989", "remark": "Vibrations, and the free atoms' spin–orbit coupling, usually put such a value below the cohesive energy that is calculated without them, most of all with light or with heavy elements."}], "calculated": {"the local density approximation": [{"method": "LDA", "program": "our DFT code", "notes": ["The ground state's runs didn't search the filling of the open d or f shell, so a state of lower energy, perhaps with a gap, may have been missed.", "Its PAW files were made for PBE, and in tests two programs' LDA formation energies typically differed by 0.01 eV per atom, and by 0.02 in oxides."], "values": {"formation energy": -2.646}, "minus_measured": {"formation energy": 0.178}, "volume_above_measured_percent": -10.7, "magnetic_order": "ferromagnetic", "vCPU_hours": 18, "longest_run": "Our DFT code, LDA relaxation (40 atoms, 96 k-points, spin-polarised, 13 steps): 15 min on 16 vCPUs (AMD EPYC)"}], "GGAs": [{"method": "BLYP", "program": "our DFT code", "values": {"formation energy": -2.452}, "minus_measured": {"formation energy": 0.372}, "volume_above_measured_percent": 6.3, "magnetic_order": "antiferromagnetic", "vCPU_hours": 7.2, "longest_run": "Our DFT code, BLYP relaxation (20 atoms, 160 k-points, spin-polarised, 8 steps): 3.6 min on 16 vCPUs (AMD EPYC)"}, {"method": "PBE", "program": "VASP 6.6.1", "values": {"formation energy": -2.352}, "minus_measured": {"formation energy": 0.472}, "volume_above_measured_percent": 2.5, "magnetic_order": "antiferromagnetic"}, {"method": "PBE", "program": "our DFT code", "values": {"formation energy": -2.34}, "minus_measured": {"formation energy": 0.484}, "volume_above_measured_percent": 2.6, "magnetic_order": "antiferromagnetic", "vCPU_hours": 5.1, "longest_run": "Our DFT code, PBE relaxation (20 atoms, 180 k-points, spin-polarised, 14 steps): 3.4 min on 16 vCPUs (Intel Xeon)"}, {"method": "PBEsol", "program": "VASP 6.6.1", "values": {"formation energy": -2.423}, "minus_measured": {"formation energy": 0.401}, "volume_above_measured_percent": -1.7, "magnetic_order": "antiferromagnetic", "notes_on_the_results": {"notes": ["Its formation energy is from double hcp Nd (space group P6_3/mmc), hcp Fe (space group P6_3/mmc, antiferromagnetic in PBEsol, unlike the real metal; PBEsol puts this form 36 meV per atom lower than bcc Fe) and O₂ molecules."]}}, {"method": "revPBE", "program": "our DFT code", "values": {"formation energy": -2.201}, "minus_measured": {"formation energy": 0.623}, "volume_above_measured_percent": 4.8, "magnetic_order": "antiferromagnetic", "vCPU_hours": 5.4, "longest_run": "Our DFT code, revPBE relaxation (20 atoms, 180 k-points, spin-polarised, 15 steps): 4.7 min on 16 vCPUs (Intel Xeon)"}, {"method": "RPBE", "program": "our DFT code", "values": {"formation energy": -2.193}, "minus_measured": {"formation energy": 0.631}, "volume_above_measured_percent": 5.6, "magnetic_order": "antiferromagnetic", "vCPU_hours": 4.4, "longest_run": "Our DFT code, RPBE relaxation (20 atoms, 72 k-points, spin-polarised, 8 steps): 2.3 min on 16 vCPUs (Intel Xeon)"}], "GGAs with dispersion forces": [{"method": "BEEF-vdW", "program": "VASP 6.6.1", "values": {"formation energy": -2.414}, "minus_measured": {"formation energy": 0.41}, "volume_above_measured_percent": 4.0, "magnetic_order": "antiferromagnetic"}, {"method": "optB88-vdW", "program": "VASP 6.6.1", "values": {"formation energy": -2.638}, "minus_measured": {"formation energy": 0.186}, "volume_above_measured_percent": 1.5, "magnetic_order": "antiferromagnetic"}, {"method": "PBE+D3", "program": "our DFT code", "values": {"formation energy": -2.41}, "minus_measured": {"formation energy": 0.414}, "volume_above_measured_percent": 0.8, "magnetic_order": "antiferromagnetic", "vCPU_hours": 7.8, "longest_run": "Our DFT code, PBE+D3 relaxation (20 atoms, 200 k-points, spin-polarised, 9 steps): 10 min on 16 vCPUs (Intel Xeon)"}, {"method": "rev-vdW-DF2", "program": "VASP 6.6.1", "values": {"formation energy": -2.542}, "minus_measured": {"formation energy": 0.282}, "volume_above_measured_percent": 0.5, "magnetic_order": "antiferromagnetic"}, {"method": "revPBE+D3", "program": "our DFT code", "values": {"formation energy": -2.339}, "minus_measured": {"formation energy": 0.485}, "volume_above_measured_percent": 1.2, "magnetic_order": "antiferromagnetic", "vCPU_hours": 6.7, "longest_run": "Our DFT code, revPBE+D3 relaxation (20 atoms, 180 k-points, spin-polarised, 10 steps): 4.6 min on 16 vCPUs (AMD EPYC)"}, {"method": "rVV10", "program": "VASP 6.6.1", "values": {"formation energy": -2.556}, "minus_measured": {"formation energy": 0.268}, "volume_above_measured_percent": 3.7, "magnetic_order": "antiferromagnetic"}, {"method": "vdW-DF-cx", "program": "VASP 6.6.1", "values": {"formation energy": -2.507}, "minus_measured": {"formation energy": 0.317}, "volume_above_measured_percent": -0.8, "magnetic_order": "antiferromagnetic"}, {"method": "vdW-DF2", "program": "VASP 6.6.1", "values": {"formation energy": -2.675}, "minus_measured": {"formation energy": 0.149}, "volume_above_measured_percent": 8.4, "magnetic_order": "antiferromagnetic"}, {"method": "vdW-DF3-opt2", "program": "VASP 6.6.1", "values": {"formation energy": -2.575}, "minus_measured": {"formation energy": 0.249}, "volume_above_measured_percent": 0.0, "magnetic_order": "antiferromagnetic"}], "meta-GGAs": [{"method": "LAK", "program": "VASP 6.6.1", "values": {"formation energy": -2.822}, "minus_measured": {"formation energy": 0.002}, "volume_above_measured_percent": 3.2, "magnetic_order": "antiferromagnetic"}, {"method": "revTPSS", "program": "VASP 6.6.1", "notes": ["In our tests this functional took one or more elements, which it isn't run on, to energies that seem too low by over 0.1 eV per atom. A compound could do the same."], "values": {"formation energy": -2.42}, "minus_measured": {"formation energy": 0.404}, "volume_above_measured_percent": 0.3, "magnetic_order": "antiferromagnetic"}, {"method": "r²SCAN", "program": "our DFT code", "values": {"formation energy": -2.746}, "minus_measured": {"formation energy": 0.078}, "volume_above_measured_percent": 0.4, "magnetic_order": "antiferromagnetic", "vCPU_hours": 2.7, "longest_run": "Our DFT code, r²SCAN single point (40 atoms, 48 k-points, spin-polarised, light settings): 75 s on 16 vCPUs (Intel Xeon)"}, {"method": "r²SCAN", "program": "VASP 6.6.1", "values": {"formation energy": -2.763}, "minus_measured": {"formation energy": 0.061}, "volume_above_measured_percent": 0.3, "magnetic_order": "antiferromagnetic"}, {"method": "r²SCAN+D3", "program": "our DFT code", "values": {"formation energy": -2.783}, "minus_measured": {"formation energy": 0.041}, "volume_above_measured_percent": -0.4, "magnetic_order": "antiferromagnetic", "vCPU_hours": 3.3, "longest_run": "Our DFT code, r²SCAN+D3 relaxation (20 atoms, 180 k-points, spin-polarised, 6 steps): 76 s on 16 vCPUs (Intel Xeon)"}, {"method": "r²SCAN+D4", "program": "our DFT code", "values": {"formation energy": -2.794}, "minus_measured": {"formation energy": 0.03}, "volume_above_measured_percent": -0.2, "magnetic_order": "antiferromagnetic", "vCPU_hours": 2.9, "longest_run": "Our DFT code, r²SCAN+D4 single point (40 atoms, 45 k-points, spin-polarised, light settings): 69 s on 16 vCPUs (Intel Xeon)"}, {"method": "r²SCAN+rVV10", "program": "our DFT code", "values": {"formation energy": -2.81}, "minus_measured": {"formation energy": 0.014}, "volume_above_measured_percent": -0.5, "magnetic_order": "antiferromagnetic", "vCPU_hours": 2.9, "longest_run": "Our DFT code, r²SCAN+rVV10 single point (20 atoms, 392 k-points, spin-polarised): 58 s on 16 vCPUs (Intel Xeon)"}], "functionals with a Hubbard U": [{"method": "PBE+U", "program": "our DFT code", "is_fitted_to_such_measurements": true, "notes": ["The reference energies of O₂, F₂, Cl₂ and each metal with a U, and most values of U, were fitted to measured formation enthalpies, which may have included this crystal's."], "values": {"formation energy": -2.708}, "minus_measured": {"formation energy": 0.116}, "volume_above_measured_percent": 3.8, "magnetic_order": "antiferromagnetic", "vCPU_hours": 3.8, "longest_run": "Our DFT code, PBE+U relaxation (20 atoms, 180 k-points, spin-polarised, 14 steps): 3.9 min on 16 vCPUs (AMD EPYC)"}, {"method": "r²SCAN+U", "program": "our DFT code", "is_fitted_to_such_measurements": true, "notes": ["The reference energies of O₂, F₂, Cl₂ and each metal with a U, and most values of U, were fitted to measured formation enthalpies, which may have included this crystal's."], "values": {"formation energy": -2.805}, "minus_measured": {"formation energy": 0.019}, "volume_above_measured_percent": 1.0, "magnetic_order": "antiferromagnetic", "vCPU_hours": 0.93, "longest_run": "Our DFT code, r²SCAN+U single point (20 atoms, 180 k-points, spin-polarised): 1.7 min on 4 vCPUs (Intel Xeon Platinum 8259CL)"}], "hybrid functionals": [{"method": "B3LYP", "program": "our DFT code", "values": {"formation energy": -2.774}, "minus_measured": {"formation energy": 0.05}, "volume_above_measured_percent": 3.4, "magnetic_order": "antiferromagnetic", "vCPU_hours": 11, "longest_run": "Our DFT code, B3LYP relaxation (20 atoms, 24 k-points, spin-polarised, 6 steps): 11 min on 16 vCPUs (Intel Xeon)"}, {"method": "HSE06", "program": "our DFT code", "values": {"formation energy": -2.691}, "minus_measured": {"formation energy": 0.133}, "volume_above_measured_percent": 0.3, "magnetic_order": "antiferromagnetic", "vCPU_hours": 11, "longest_run": "Our DFT code, HSE06 relaxation (20 atoms, 24 k-points, spin-polarised, 5 steps): 7.8 min on 16 vCPUs (AMD EPYC)"}, {"method": "HSE06+D3", "program": "our DFT code", "values": {"formation energy": -2.766}, "minus_measured": {"formation energy": 0.058}, "volume_above_measured_percent": -1.9, "magnetic_order": "antiferromagnetic", "vCPU_hours": 13, "longest_run": "Our DFT code, HSE06+D3 relaxation (20 atoms, 24 k-points, spin-polarised, 6 steps): 14 min on 16 vCPUs (Intel Xeon)"}, {"method": "HSEsol", "program": "our DFT code", "values": {"formation energy": -2.766}, "minus_measured": {"formation energy": 0.058}, "volume_above_measured_percent": -2.3, "magnetic_order": "antiferromagnetic", "vCPU_hours": 12, "longest_run": "Our DFT code, HSEsol relaxation (20 atoms, 24 k-points, spin-polarised, 6 steps): 9.0 min on 16 vCPUs (Intel Xeon)"}, {"method": "PBE0", "program": "our DFT code", "values": {"formation energy": -2.714}, "minus_measured": {"formation energy": 0.11}, "volume_above_measured_percent": 0.2, "magnetic_order": "antiferromagnetic", "vCPU_hours": 10, "longest_run": "Our DFT code, PBE0 relaxation (20 atoms, 24 k-points, spin-polarised, 5 steps): 8.6 min on 16 vCPUs (AMD EPYC)"}, {"method": "r²SCAN0", "program": "our DFT code", "values": {"formation energy": -2.989}, "minus_measured": {"formation energy": -0.165}, "volume_above_measured_percent": -0.8, "magnetic_order": "antiferromagnetic", "vCPU_hours": 14, "longest_run": "Our DFT code, r²SCAN0 relaxation (20 atoms, 24 k-points, spin-polarised, 7 steps): 13 min on 16 vCPUs (Intel Xeon)"}, {"method": "r²SCANh", "program": "our DFT code", "values": {"formation energy": -2.843}, "minus_measured": {"formation energy": -0.019}, "volume_above_measured_percent": 0.0, "magnetic_order": "antiferromagnetic", "vCPU_hours": 9.0, "longest_run": "Our DFT code, r²SCANh relaxation (20 atoms, 24 k-points, spin-polarised, 5 steps): 5.2 min on 16 vCPUs (AMD EPYC)"}]}, "without_a_value": [{"methods": ["AM05 in VASP"], "why": "It ran, and gave no value of this that we count. Its report says: Elemental O couldn't be calculated in AM05, so there is no formation energy."}, {"methods": ["optB86b-vdW in VASP"], "why": "It ran, and gave no value of this that we count. Its report says: Elemental Fe couldn't be calculated in optB86b-vdW, so there is no formation energy."}, {"methods": ["r²SCAN in ABINIT"], "why": "Our set-up doesn't run it."}, {"methods": ["SCAN in VASP"], "why": "Our set-up doesn't run it."}, {"methods": ["r²SCAN-L in VASP"], "why": "Our set-up doesn't run it."}, {"methods": ["OFR2 in VASP"], "why": "Our set-up doesn't run it."}]}